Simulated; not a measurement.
{"formula": "Li2CO3", "space_group": "C2/c", "property": "formation and cohesive energy", "units": {"formation energy": "eV per atom", "cohesive energy": "eV per atom"}, "notes": ["A measured enthalpy of formation is usually for about 298 K, and from the elements in their standard states. It includes zero-point motion and the heat that the compound and its elements take up from 0 K, which a calculated formation energy leaves out.", "The measured volume is a single paper's, mostly at room temperature, and other papers' can differ from it by 1 or 2%.", "The starting structure is a measured one from the Crystallography Open Database, with 12 atoms in the primitive cell.", "A method without structure_from relaxed the crystal itself. Its time sums all of its runs on this crystal, with any search of magnetic orders. A method with structure_from starts from that ground state, whose runs its time leaves out, and so does one with relaxed_again_from, which then relaxes the crystal by its own method. Runs on elements and free atoms, which many crystals share, are mostly left out too. Machines differ, so like runs' times can differ severalfold. K-points are counted before symmetry."], "measured": [{"quantity": "enthalpy of formation", "value": -2.1, "conditions": "taken here to be of the form with space group C2/c", "source": "quoted on the web site chemlab.truman.edu"}, {"quantity": "cohesive energy", "value": 5.18, "conditions": "as an enthalpy, which we made from the first enthalpy of formation above and the elements' measured enthalpies of atomisation at 298 K", "source": "for the elements, Cox et al., CODATA Key Values for Thermodynamics, 1989", "remark": "Vibrations, and the free atoms' spin–orbit coupling, usually put such a value below the cohesive energy that is calculated without them, most of all with light or with heavy elements."}], "calculated": {"learned potentials": [{"method": "MACE-MPA-0 (a learned potential that was trained on PBE), at its own relaxed structure and not DFT's", "program": "UPET 0.3.1; MACE 0.3.16; ASE 3.30", "values": {"formation energy": -1.853}, "minus_measured": {"formation energy": 0.247}, "vCPU_hours": 0.49, "longest_run": "The learned potentials MACE-MPA-0, PET-MAD, PET-OMat and PET-OMATPES, relaxation in each (24 atoms): 53 s on 4 vCPUs (Intel Xeon)", "time_is_shared_with": ["PET-MAD", "PET-OMATPES", "PET-OMat"]}, {"method": "PET-MAD (a learned potential that was trained on r²SCAN), at its own relaxed structure and not DFT's", "program": "UPET 0.3.1; MACE 0.3.16; ASE 3.30", "values": {"formation energy": -2.031}, "minus_measured": {"formation energy": 0.069}, "vCPU_hours": 0.49, "longest_run": "The learned potentials MACE-MPA-0, PET-MAD, PET-OMat and PET-OMATPES, relaxation in each (24 atoms): 53 s on 4 vCPUs (Intel Xeon)", "time_is_shared_with": ["PET-OMATPES", "PET-OMat", "MACE-MPA-0"]}, {"method": "PET-OMat (a learned potential that was trained on PBE), at its own relaxed structure and not DFT's", "program": "UPET 0.3.1; MACE 0.3.16; ASE 3.30", "values": {"formation energy": -1.92}, "minus_measured": {"formation energy": 0.18}, "vCPU_hours": 0.49, "longest_run": "The learned potentials MACE-MPA-0, PET-MAD, PET-OMat and PET-OMATPES, relaxation in each (24 atoms): 53 s on 4 vCPUs (Intel Xeon)", "time_is_shared_with": ["PET-MAD", "PET-OMATPES", "MACE-MPA-0"]}, {"method": "PET-OMATPES (a learned potential that was trained on r²SCAN), at its own relaxed structure and not DFT's", "program": "UPET 0.3.1; MACE 0.3.16; ASE 3.30", "values": {"formation energy": -2.012}, "minus_measured": {"formation energy": 0.088}, "vCPU_hours": 0.49, "longest_run": "The learned potentials MACE-MPA-0, PET-MAD, PET-OMat and PET-OMATPES, relaxation in each (24 atoms): 53 s on 4 vCPUs (Intel Xeon)", "time_is_shared_with": ["PET-MAD", "PET-OMat", "MACE-MPA-0"]}], "the local density approximation": [{"method": "LDA", "program": "our DFT code", "notes": ["Its PAW files were made for PBE, and in tests two programs' LDA formation energies typically differed by 0.01 eV per atom, and by 0.02 in oxides."], "values": {"formation energy": -2.163}, "minus_measured": {"formation energy": -0.063}, "volume_above_measured_percent": -7.3, "vCPU_hours": 0.038, "longest_run": "Our DFT code, LDA single point (12 atoms, 384 k-points): 14 s on 4 vCPUs (Intel Xeon)"}], "GGAs": [{"method": "BLYP", "program": "our DFT code", "values": {"formation energy": -1.996}, "minus_measured": {"formation energy": 0.104}, "volume_above_measured_percent": 5.7, "vCPU_hours": 0.041, "longest_run": "Our DFT code, BLYP relaxation (12 atoms, 72 k-points, 11 steps): 14 s on 4 vCPUs (AMD EPYC)"}, {"method": "PBE", "program": "VASP 6.6.1", "values": {"formation energy": -1.911}, "minus_measured": {"formation energy": 0.189}, "volume_above_measured_percent": 4.0}, {"method": "PBE", "program": "our DFT code", "values": {"formation energy": -1.913}, "minus_measured": {"formation energy": 0.187}, "volume_above_measured_percent": 4.0, "vCPU_hours": 0.029, "longest_run": "Our DFT code, PBE single point with band energies (12 atoms, 72 k-points, bands at 139 k-points): 7 s on 4 vCPUs (AMD EPYC)"}, {"method": "PBEsol", "program": "our DFT code", "values": {"formation energy": -1.957}, "minus_measured": {"formation energy": 0.143}, "volume_above_measured_percent": -0.3, "vCPU_hours": 0.031, "longest_run": "Our DFT code, PBEsol single point with band energies (12 atoms, 72 k-points, bands at 169 k-points): 7 s on 4 vCPUs (AMD EPYC)"}, {"method": "PBEsol", "program": "VASP 6.6.1", "values": {"formation energy": -1.957}, "minus_measured": {"formation energy": 0.143}, "volume_above_measured_percent": 0.0}, {"method": "revPBE", "program": "our DFT code", "values": {"formation energy": -1.808}, "minus_measured": {"formation energy": 0.292}, "volume_above_measured_percent": 9.5, "vCPU_hours": 0.031, "longest_run": "Our DFT code, revPBE relaxation (12 atoms, 72 k-points, 10 steps): 12 s on 4 vCPUs (AMD EPYC)"}, {"method": "RPBE", "program": "our DFT code", "values": {"formation energy": -1.808}, "minus_measured": {"formation energy": 0.292}, "volume_above_measured_percent": 10.4, "vCPU_hours": 0.042, "longest_run": "Our DFT code, RPBE relaxation (12 atoms, 72 k-points, 10 steps): 13 s on 4 vCPUs (AMD EPYC)"}], "GGAs with dispersion forces": [{"method": "BEEF-vdW", "program": "VASP 6.6.1", "values": {"formation energy": -1.95}, "minus_measured": {"formation energy": 0.15}, "volume_above_measured_percent": 4.9}, {"method": "optB86b-vdW", "program": "VASP 6.6.1", "values": {"formation energy": -2.013}, "minus_measured": {"formation energy": 0.087}, "volume_above_measured_percent": 0.2}, {"method": "optB88-vdW", "program": "VASP 6.6.1", "values": {"formation energy": -2.07}, "minus_measured": {"formation energy": 0.03}, "volume_above_measured_percent": -0.1}, {"method": "PBE+D3", "program": "our DFT code", "values": {"formation energy": -1.961}, "minus_measured": {"formation energy": 0.139}, "volume_above_measured_percent": -1.0, "vCPU_hours": 0.027, "longest_run": "Our DFT code, PBE+D3 relaxation (12 atoms, 72 k-points, 6 steps): 7 s on 4 vCPUs (AMD EPYC)"}, {"method": "rev-vdW-DF2", "program": "VASP 6.6.1", "values": {"formation energy": -2.01}, "minus_measured": {"formation energy": 0.09}, "volume_above_measured_percent": 0.5}, {"method": "revPBE+D3", "program": "our DFT code", "values": {"formation energy": -1.898}, "minus_measured": {"formation energy": 0.202}, "volume_above_measured_percent": -1.4, "vCPU_hours": 0.029, "longest_run": "Our DFT code, revPBE+D3 relaxation (12 atoms, 72 k-points, 9 steps): 11 s on 4 vCPUs (AMD EPYC)"}, {"method": "rVV10", "program": "VASP 6.6.1", "values": {"formation energy": -2.024}, "minus_measured": {"formation energy": 0.076}, "volume_above_measured_percent": 0.0}, {"method": "vdW-DF-cx", "program": "VASP 6.6.1", "values": {"formation energy": -1.96}, "minus_measured": {"formation energy": 0.14}, "volume_above_measured_percent": 1.9}, {"method": "vdW-DF2", "program": "VASP 6.6.1", "values": {"formation energy": -2.107}, "minus_measured": {"formation energy": -0.007}, "volume_above_measured_percent": 3.4}, {"method": "vdW-DF3-opt2", "program": "VASP 6.6.1", "values": {"formation energy": -2.035}, "minus_measured": {"formation energy": 0.065}, "volume_above_measured_percent": -0.7}, {"method": "BEEF-vdW, with its ensemble's spread", "program": "VASP 6.6.1", "relaxed_again_from": "r²SCAN", "uncertainty_of_the_calculation": {"formation energy": 0.17}, "values": {"formation energy": -1.95}, "minus_measured": {"formation energy": 0.15}}], "meta-GGAs": [{"method": "LAK", "program": "VASP 6.6.1", "values": {"formation energy": -2.046}, "minus_measured": {"formation energy": 0.054}, "volume_above_measured_percent": -1.3}, {"method": "MS2", "program": "VASP 6.6.1", "values": {"formation energy": -1.927}, "minus_measured": {"formation energy": 0.173}, "volume_above_measured_percent": -1.1}, {"method": "r²SCAN", "program": "our DFT code", "values": {"formation energy": -2.024, "cohesive energy": 5.24}, "minus_measured": {"formation energy": 0.076, "cohesive energy": 0.06}, "volume_above_measured_percent": -1.1, "vCPU_hours": 0.051, "longest_run": "Our DFT code, r²SCAN relaxation (12 atoms, 72 k-points, 8 steps): 16 s on 4 vCPUs (AMD EPYC)"}, {"method": "r²SCAN", "program": "VASP 6.6.1", "values": {"formation energy": -2.023, "cohesive energy": 5.22}, "minus_measured": {"formation energy": 0.077, "cohesive energy": 0.04}, "volume_above_measured_percent": -0.6}, {"method": "r²SCAN", "program": "ABINIT 10.8.3", "notes": ["With this program's PAW files, the formation energies of some oxides, nitrides and fluorides lay 0.04 to 0.07 eV per atom from another program's in tests."], "values": {"formation energy": -2.021}, "minus_measured": {"formation energy": 0.079}, "volume_above_measured_percent": -0.4}, {"method": "r²SCAN+D3", "program": "our DFT code", "values": {"formation energy": -2.05}, "minus_measured": {"formation energy": 0.05}, "volume_above_measured_percent": -3.2, "vCPU_hours": 0.054, "longest_run": "Our DFT code, r²SCAN+D3 relaxation (12 atoms, 72 k-points, 7 steps): 12 s on 4 vCPUs (AMD EPYC)"}, {"method": "r²SCAN+D4", "program": "our DFT code", "values": {"formation energy": -2.046}, "minus_measured": {"formation energy": 0.054}, "volume_above_measured_percent": -2.1, "vCPU_hours": 0.043, "longest_run": "Our DFT code, r²SCAN+D4 single point (12 atoms, 72 k-points, spin-polarised): 10 s on 4 vCPUs (AMD EPYC)"}, {"method": "r²SCAN+rVV10", "program": "our DFT code", "values": {"formation energy": -2.05, "cohesive energy": 5.3}, "minus_measured": {"formation energy": 0.05, "cohesive energy": 0.12}, "volume_above_measured_percent": -2.8, "vCPU_hours": 0.098, "longest_run": "Our DFT code, r²SCAN+rVV10 single point with band energies (12 atoms, 72 k-points, bands at 181 k-points): 9 s on 16 vCPUs (AMD EPYC)"}, {"method": "SCAN", "program": "VASP 6.6.1", "values": {"formation energy": -2.06}, "minus_measured": {"formation energy": 0.04}, "volume_above_measured_percent": -1.9}], "hybrid functionals": [{"method": "B3LYP", "program": "our DFT code", "values": {"formation energy": -2.08}, "minus_measured": {"formation energy": 0.02}, "volume_above_measured_percent": 1.8, "vCPU_hours": 0.54, "longest_run": "Our DFT code, B3LYP relaxation (12 atoms, 30 k-points, 7 steps): 72 s on 16 vCPUs (AMD EPYC)"}, {"method": "HSE06", "program": "our DFT code", "values": {"formation energy": -1.975}, "minus_measured": {"formation energy": 0.125}, "volume_above_measured_percent": 0.5, "vCPU_hours": 0.17, "longest_run": "Our DFT code, HSE06 relaxation (12 atoms, 30 k-points, 7 steps): 17 s on 16 vCPUs (Intel Xeon)"}, {"method": "HSE06", "program": "VASP 6.6.1", "values": {"formation energy": -1.974}, "minus_measured": {"formation energy": 0.126}, "volume_above_measured_percent": 0.6}, {"method": "HSE06+D3", "program": "our DFT code", "values": {"formation energy": -2.023}, "minus_measured": {"formation energy": 0.077}, "volume_above_measured_percent": -4.2, "vCPU_hours": 0.36, "longest_run": "Our DFT code, HSE06+D3 relaxation (12 atoms, 30 k-points, 5 steps): 34 s on 16 vCPUs (AMD EPYC)"}, {"method": "HSEsol", "program": "our DFT code", "values": {"formation energy": -2.02}, "minus_measured": {"formation energy": 0.08}, "volume_above_measured_percent": -2.6, "vCPU_hours": 0.57, "longest_run": "Our DFT code, HSEsol relaxation (12 atoms, 30 k-points, 5 steps): 69 s on 16 vCPUs (AMD EPYC)"}, {"method": "PBE0", "program": "our DFT code", "values": {"formation energy": -1.981}, "minus_measured": {"formation energy": 0.119}, "volume_above_measured_percent": 0.4, "vCPU_hours": 0.16, "longest_run": "Our DFT code, PBE0 relaxation (12 atoms, 30 k-points, 7 steps): 16 s on 16 vCPUs (Intel Xeon)"}, {"method": "r²SCAN0", "program": "our DFT code", "values": {"formation energy": -2.058}, "minus_measured": {"formation energy": 0.042}, "volume_above_measured_percent": -2.8, "vCPU_hours": 0.38, "longest_run": "Our DFT code, r²SCAN0 relaxation (12 atoms, 30 k-points, 5 steps): 41 s on 16 vCPUs (AMD EPYC)"}, {"method": "r²SCANh", "program": "our DFT code", "values": {"formation energy": -2.038}, "minus_measured": {"formation energy": 0.062}, "volume_above_measured_percent": -1.7, "vCPU_hours": 0.63, "longest_run": "Our DFT code, r²SCANh relaxation (12 atoms, 30 k-points, 4 steps): 1.9 min on 16 vCPUs (AMD EPYC)"}], "the RPA": [{"method": "RPA", "program": "VASP 6.6.1", "structure_from": "r²SCAN", "uncertainty_of_the_calculation": {"formation energy": 0.03, "cohesive energy": 0.05}, "notes": ["The RPA's orbitals, r²SCAN's and not PBEsol's, were chosen here partly because they matched measured energies and volumes slightly better, in tests that may have included this crystal."], "values": {"formation energy": -2.05, "cohesive energy": 4.94}, "minus_measured": {"formation energy": 0.05, "cohesive energy": -0.24}}], "quantum Monte Carlo and coupled clusters": [{"method": "AFQMC", "program": "Our DFT code; VASP 6.6.1", "structure_from": "r²SCAN", "uncertainty_of_the_calculation": {"cohesive energy": 0.07}, "notes": ["Our DFT code calculated the energy by auxiliary-field quantum Monte Carlo (AFQMC) for the structure that r²SCAN relaxed, in a supercell of 12 atoms at one k-point, with a basis made from PBEsol's orbitals. VASP carried it to the infinite crystal by the random-phase approximation (RPA) on Hartree–Fock orbitals."], "values": {"cohesive energy": 5.23}, "minus_measured": {"cohesive energy": 0.05}}, {"method": "diffusion Monte Carlo", "program": "QMCPACK 4.4.0; Quantum ESPRESSO 7.5", "structure_from": "r²SCAN", "uncertainty_of_the_calculation": {"cohesive energy": 0.07}, "values": {"cohesive energy": 5.23}, "minus_measured": {"cohesive energy": 0.05}}]}, "without_a_value": [{"methods": ["AM05 in VASP"], "why": "It ran, and gave no value of this that we count. Its report says: Elemental C couldn't be calculated in AM05, so there is no formation energy."}, {"methods": ["revTPSS in VASP"], "why": "Our set-up doesn't run it."}, {"methods": ["r²SCAN-L in VASP"], "why": "Our set-up doesn't run it."}, {"methods": ["OFR2 in VASP"], "why": "Our set-up doesn't run it."}]}